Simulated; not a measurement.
{"formula": "Hg2SO4", "space_group": "P2/c", "property": "cell", "units": {"volume": "Å³ per atom", "a": "Å", "b": "Å", "c": "Å", "β": "degrees"}, "notes": ["The measured volume is a single paper's, mostly at room temperature, and other papers' can differ from it by 1 or 2%.", "A calculated cell leaves out zero-point and thermal expansion, unless its method names them.", "The starting structure is a measured one from the Crystallography Open Database, with 14 atoms in the primitive cell.", "The measured cell has been carried to the calculated one's setting, which needn't be its paper's.", "A method without structure_from relaxed the crystal itself. Its time sums all of its runs on this crystal, with any search of magnetic orders. A method with structure_from starts from that ground state, whose runs its time leaves out, and so does one with relaxed_again_from, which then relaxes the crystal by its own method. Runs on elements and free atoms, which many crystals share, are mostly left out too. Machines differ, so like runs' times can differ severalfold. K-points are counted before symmetry."], "notes_on_several_methods": [{"methods": ["MACE-MPA-0 (a learned potential that was trained on PBE), at its own relaxed structure and not DFT's", "PET-MAD (a learned potential that was trained on r²SCAN), at its own relaxed structure and not DFT's", "PET-OMat (a learned potential that was trained on PBE), at its own relaxed structure and not DFT's", "PET-OMATPES (a learned potential that was trained on r²SCAN), at its own relaxed structure and not DFT's"], "note": "If its parts are held together only weakly, the volume can be far off, since the energy then changes little with the gaps between them and no potential has dispersion."}], "measured": [{"quantity": "volume", "value": 16.59, "conditions": "at 295 K", "source": "Weil, Acta Crystallographica E, 2014; COD 2239823"}, {"quantity": "a", "value": 6.277, "conditions": "at 295 K", "source": "Weil, Acta Crystallographica E, 2014; COD 2239823"}, {"quantity": "b", "value": 4.429, "conditions": "at 295 K", "source": "Weil, Acta Crystallographica E, 2014; COD 2239823"}, {"quantity": "c", "value": 8.36, "conditions": "at 295 K", "source": "Weil, Acta Crystallographica E, 2014; COD 2239823"}, {"quantity": "β", "value": 91.7, "conditions": "at 295 K", "source": "Weil, Acta Crystallographica E, 2014; COD 2239823"}], "calculated": {"learned potentials": [{"method": "MACE-MPA-0 (a learned potential that was trained on PBE), at its own relaxed structure and not DFT's", "program": "UPET 0.3.1; MACE 0.3.16; ASE 3.30", "calculation": "a look by learned potentials", "values": {"volume": 18.17}, "minus_measured": {"volume": 1.58}, "vCPU_hours": 0.54, "longest_run": "The learned potentials MACE-MPA-0, PET-MAD, PET-OMat and PET-OMATPES, relaxation in each (32 atoms): 1.9 min on 4 vCPUs (AMD EPYC)", "time_is_shared_with": ["PET-MAD", "PET-OMATPES", "PET-OMat"]}, {"method": "PET-MAD (a learned potential that was trained on r²SCAN), at its own relaxed structure and not DFT's", "program": "UPET 0.3.1; MACE 0.3.16; ASE 3.30", "calculation": "a look by learned potentials", "values": {"volume": 16.97}, "minus_measured": {"volume": 0.38}, "vCPU_hours": 0.54, "longest_run": "The learned potentials MACE-MPA-0, PET-MAD, PET-OMat and PET-OMATPES, relaxation in each (32 atoms): 1.9 min on 4 vCPUs (AMD EPYC)", "time_is_shared_with": ["PET-OMATPES", "PET-OMat", "MACE-MPA-0"]}, {"method": "PET-OMat (a learned potential that was trained on PBE), at its own relaxed structure and not DFT's", "program": "UPET 0.3.1; MACE 0.3.16; ASE 3.30", "calculation": "a look by learned potentials", "values": {"volume": 18.36}, "minus_measured": {"volume": 1.77}, "vCPU_hours": 0.54, "longest_run": "The learned potentials MACE-MPA-0, PET-MAD, PET-OMat and PET-OMATPES, relaxation in each (32 atoms): 1.9 min on 4 vCPUs (AMD EPYC)", "time_is_shared_with": ["PET-MAD", "PET-OMATPES", "MACE-MPA-0"]}, {"method": "PET-OMATPES (a learned potential that was trained on r²SCAN), at its own relaxed structure and not DFT's", "program": "UPET 0.3.1; MACE 0.3.16; ASE 3.30", "calculation": "a look by learned potentials", "values": {"volume": 16.84}, "minus_measured": {"volume": 0.25}, "vCPU_hours": 0.54, "longest_run": "The learned potentials MACE-MPA-0, PET-MAD, PET-OMat and PET-OMATPES, relaxation in each (32 atoms): 1.9 min on 4 vCPUs (AMD EPYC)", "time_is_shared_with": ["PET-MAD", "PET-OMat", "MACE-MPA-0"]}], "the local density approximation": [{"method": "LDA", "program": "our DFT code", "values": {"volume": 15.84, "a": 6.231, "b": 4.334, "c": 8.218, "β": 92.02}, "minus_measured": {"volume": -0.75, "a": -0.046, "b": -0.095, "c": -0.142, "β": 0.32}, "volume_above_measured_percent": -4.5, "vCPU_hours": 0.083, "longest_run": "Our DFT code, LDA relaxation (14 atoms, 48 k-points, 10 steps): 13 s on 4 vCPUs (AMD EPYC)"}], "GGAs": [{"method": "AM05", "program": "VASP 6.6.1", "values": {"volume": 17.78, "a": 6.221, "b": 4.662, "c": 8.59, "β": 92.61}, "minus_measured": {"volume": 1.19, "a": -0.056, "b": 0.233, "c": 0.23, "β": 0.91}, "volume_above_measured_percent": 7.1}, {"method": "BLYP", "program": "our DFT code", "values": {"volume": 19.65, "a": 6.35, "b": 4.846, "c": 8.949, "β": 92.61}, "minus_measured": {"volume": 3.06, "a": 0.073, "b": 0.417, "c": 0.589, "β": 0.91}, "volume_above_measured_percent": 18.4, "vCPU_hours": 0.11, "longest_run": "Our DFT code, BLYP relaxation (14 atoms, 48 k-points, 11 steps): 19 s on 4 vCPUs (AMD EPYC)"}, {"method": "PBE", "program": "VASP 6.6.1", "values": {"volume": 18.52, "a": 6.297, "b": 4.714, "c": 8.74, "β": 92.33}, "minus_measured": {"volume": 1.93, "a": 0.02, "b": 0.285, "c": 0.38, "β": 0.63}, "volume_above_measured_percent": 11.6}, {"method": "PBE", "program": "our DFT code", "values": {"volume": 18.51, "a": 6.295, "b": 4.713, "c": 8.743, "β": 92.36}, "minus_measured": {"volume": 1.92, "a": 0.018, "b": 0.284, "c": 0.383, "β": 0.66}, "volume_above_measured_percent": 11.6, "vCPU_hours": 0.1, "longest_run": "Our DFT code, PBE relaxation (14 atoms, 48 k-points, 11 steps): 18 s on 4 vCPUs (AMD EPYC)"}, {"method": "PBEsol", "program": "our DFT code", "values": {"volume": 16.96, "a": 6.248, "b": 4.511, "c": 8.43, "β": 92.43}, "minus_measured": {"volume": 0.37, "a": -0.029, "b": 0.082, "c": 0.07, "β": 0.73}, "volume_above_measured_percent": 2.2, "vCPU_hours": 0.097, "longest_run": "Our DFT code, PBEsol relaxation (14 atoms, 48 k-points, 9 steps): 15 s on 4 vCPUs (AMD EPYC)"}, {"method": "PBEsol", "program": "VASP 6.6.1", "values": {"volume": 16.98, "a": 6.248, "b": 4.512, "c": 8.439, "β": 92.49}, "minus_measured": {"volume": 0.39, "a": -0.029, "b": 0.083, "c": 0.079, "β": 0.79}, "volume_above_measured_percent": 2.3}, {"method": "revPBE", "program": "our DFT code", "caution": "Some of these results are doubtful; see the notes after them.", "values": {"volume": 21.24, "a": 6.354, "b": 5, "c": 9.363, "β": 88.39}, "minus_measured": {"volume": 4.65, "a": 0.077, "b": 0.571, "c": 1.003, "β": -3.31}, "volume_above_measured_percent": 28.0, "vCPU_hours": 0.11, "longest_run": "Our DFT code, revPBE relaxation (14 atoms, 48 k-points, 12 steps): 19 s on 4 vCPUs (AMD EPYC)", "notes_on_the_results": {"notes": ["Its layers, chains or molecules are all but unbound in this functional, so its volume probably depends on where the relaxation stopped."]}}, {"method": "RPBE", "program": "our DFT code", "caution": "Some of these results are doubtful; see the notes after them.", "values": {"volume": 22.05, "a": 6.391, "b": 5.064, "c": 9.55, "β": 87.02}, "minus_measured": {"volume": 5.46, "a": 0.114, "b": 0.635, "c": 1.19, "β": -4.68}, "volume_above_measured_percent": 32.9, "vCPU_hours": 0.12, "longest_run": "Our DFT code, RPBE relaxation (14 atoms, 48 k-points, 13 steps): 23 s on 4 vCPUs (AMD EPYC)", "notes_on_the_results": {"notes": ["Its layers, chains or molecules are all but unbound in this functional, so its volume probably depends on where the relaxation stopped."]}}], "GGAs with dispersion forces": [{"method": "BEEF-vdW", "program": "VASP 6.6.1", "values": {"volume": 19.06, "a": 6.345, "b": 4.749, "c": 8.865, "β": 92.97}, "minus_measured": {"volume": 2.47, "a": 0.068, "b": 0.32, "c": 0.505, "β": 1.27}, "volume_above_measured_percent": 14.8}, {"method": "optB86b-vdW", "program": "VASP 6.6.1", "values": {"volume": 17.03, "a": 6.303, "b": 4.456, "c": 8.498, "β": 92.49}, "minus_measured": {"volume": 0.44, "a": 0.026, "b": 0.027, "c": 0.138, "β": 0.79}, "volume_above_measured_percent": 2.6}, {"method": "optB88-vdW", "program": "VASP 6.6.1", "values": {"volume": 17.2, "a": 6.33, "b": 4.465, "c": 8.529, "β": 92.64}, "minus_measured": {"volume": 0.61, "a": 0.053, "b": 0.036, "c": 0.169, "β": 0.94}, "volume_above_measured_percent": 3.6}, {"method": "PBE+D3", "program": "our DFT code", "values": {"volume": 17.44, "a": 6.28, "b": 4.521, "c": 8.607, "β": 92.6}, "minus_measured": {"volume": 0.85, "a": 0.003, "b": 0.092, "c": 0.247, "β": 0.9}, "volume_above_measured_percent": 5.1, "vCPU_hours": 0.13, "longest_run": "Our DFT code, PBE+D3 relaxation (14 atoms, 144 k-points, 2 steps): 18 s on 16 vCPUs (AMD EPYC)"}, {"method": "rev-vdW-DF2", "program": "VASP 6.6.1", "values": {"volume": 17.16, "a": 6.312, "b": 4.476, "c": 8.512, "β": 92.44}, "minus_measured": {"volume": 0.57, "a": 0.035, "b": 0.047, "c": 0.152, "β": 0.74}, "volume_above_measured_percent": 3.4}, {"method": "revPBE+D3", "program": "our DFT code", "values": {"volume": 17.53, "a": 6.27, "b": 4.502, "c": 8.706, "β": 92.92}, "minus_measured": {"volume": 0.94, "a": -0.007, "b": 0.073, "c": 0.346, "β": 1.22}, "volume_above_measured_percent": 5.6, "vCPU_hours": 0.13, "longest_run": "Our DFT code, revPBE+D3 relaxation (14 atoms, 48 k-points, 9 steps): 16 s on 4 vCPUs (AMD EPYC)"}, {"method": "rVV10", "program": "VASP 6.6.1", "values": {"volume": 17.27, "a": 6.396, "b": 4.447, "c": 8.512, "β": 92.78}, "minus_measured": {"volume": 0.68, "a": 0.119, "b": 0.018, "c": 0.152, "β": 1.08}, "volume_above_measured_percent": 4.1}, {"method": "vdW-DF-cx", "program": "VASP 6.6.1", "values": {"volume": 16.94, "a": 6.277, "b": 4.466, "c": 8.468, "β": 92.34}, "minus_measured": {"volume": 0.35, "a": 0.0, "b": 0.037, "c": 0.108, "β": 0.64}, "volume_above_measured_percent": 2.1}, {"method": "vdW-DF2", "program": "VASP 6.6.1", "values": {"volume": 18.62, "a": 6.473, "b": 4.601, "c": 8.761, "β": 92.77}, "minus_measured": {"volume": 2.03, "a": 0.196, "b": 0.172, "c": 0.401, "β": 1.07}, "volume_above_measured_percent": 12.2}, {"method": "vdW-DF3-opt2", "program": "VASP 6.6.1", "values": {"volume": 16.97, "a": 6.313, "b": 4.445, "c": 8.471, "β": 92.37}, "minus_measured": {"volume": 0.38, "a": 0.036, "b": 0.016, "c": 0.111, "β": 0.67}, "volume_above_measured_percent": 2.2}], "meta-GGAs": [{"method": "LAK", "program": "VASP 6.6.1", "values": {"volume": 17.24, "a": 6.421, "b": 4.442, "c": 8.47, "β": 92.21}, "minus_measured": {"volume": 0.65, "a": 0.144, "b": 0.013, "c": 0.11, "β": 0.51}, "volume_above_measured_percent": 3.9}, {"method": "MS2", "program": "VASP 6.6.1", "values": {"volume": 17.02, "a": 6.28, "b": 4.505, "c": 8.426, "β": 92.19}, "minus_measured": {"volume": 0.43, "a": 0.003, "b": 0.076, "c": 0.066, "β": 0.49}, "volume_above_measured_percent": 2.6}, {"method": "revTPSS", "program": "VASP 6.6.1", "values": {"volume": 17.44, "a": 6.304, "b": 4.563, "c": 8.497, "β": 92.32}, "minus_measured": {"volume": 0.85, "a": 0.027, "b": 0.134, "c": 0.137, "β": 0.62}, "volume_above_measured_percent": 5.1}, {"method": "r²SCAN", "program": "our DFT code", "values": {"volume": 16.91, "a": 6.31, "b": 4.46, "c": 8.417, "β": 92.28}, "minus_measured": {"volume": 0.32, "a": 0.033, "b": 0.031, "c": 0.057, "β": 0.58}, "volume_above_measured_percent": 1.9, "vCPU_hours": 0.15, "longest_run": "Our DFT code, r²SCAN single point with band energies (14 atoms, 48 k-points, bands at 94 k-points): 11 s on 16 vCPUs (AMD EPYC)"}, {"method": "r²SCAN", "program": "VASP 6.6.1", "values": {"volume": 16.9, "a": 6.306, "b": 4.462, "c": 8.418, "β": 92.27}, "minus_measured": {"volume": 0.31, "a": 0.029, "b": 0.033, "c": 0.058, "β": 0.57}, "volume_above_measured_percent": 1.9}, {"method": "r²SCAN", "program": "ABINIT 10.8.3", "values": {"volume": 16.93, "a": 6.339, "b": 4.453, "c": 8.402, "β": 92.22}, "minus_measured": {"volume": 0.34, "a": 0.062, "b": 0.024, "c": 0.042, "β": 0.52}, "volume_above_measured_percent": 2.0}, {"method": "r²SCAN+D3", "program": "our DFT code", "values": {"volume": 16.62, "a": 6.297, "b": 4.41, "c": 8.387, "β": 92.39}, "minus_measured": {"volume": 0.03, "a": 0.02, "b": -0.019, "c": 0.027, "β": 0.69}, "volume_above_measured_percent": 0.1, "vCPU_hours": 0.14, "longest_run": "Our DFT code, r²SCAN+D3 single point with band energies (14 atoms, 48 k-points, bands at 98 k-points): 11 s on 16 vCPUs (Intel Xeon)"}, {"method": "r²SCAN+D4", "program": "our DFT code", "values": {"volume": 16.62, "a": 6.303, "b": 4.411, "c": 8.377, "β": 92.35}, "minus_measured": {"volume": 0.03, "a": 0.026, "b": -0.018, "c": 0.017, "β": 0.65}, "volume_above_measured_percent": 0.2, "vCPU_hours": 0.24, "longest_run": "Our DFT code, r²SCAN+D4 single point with band energies (14 atoms, 48 k-points, bands at 98 k-points): 32 s on 16 vCPUs (Intel Xeon)"}, {"method": "r²SCAN+rVV10", "program": "our DFT code", "values": {"volume": 16.38, "a": 6.309, "b": 4.366, "c": 8.332, "β": 92.38}, "minus_measured": {"volume": -0.21, "a": 0.032, "b": -0.063, "c": -0.028, "β": 0.68}, "volume_above_measured_percent": -1.3, "vCPU_hours": 0.18, "longest_run": "Our DFT code, r²SCAN+rVV10 single point (14 atoms, 48 k-points, spin-polarised): 16 s on 4 vCPUs (AMD EPYC)"}, {"method": "SCAN", "program": "VASP 6.6.1", "values": {"volume": 16.67, "a": 6.272, "b": 4.44, "c": 8.386, "β": 91.61}, "minus_measured": {"volume": 0.08, "a": -0.005, "b": 0.011, "c": 0.026, "β": -0.09}, "volume_above_measured_percent": 0.5}], "hybrid functionals": [{"method": "B3LYP", "program": "our DFT code", "values": {"volume": 18.5, "a": 6.317, "b": 4.715, "c": 8.71, "β": 93.32}, "minus_measured": {"volume": 1.91, "a": 0.04, "b": 0.286, "c": 0.35, "β": 1.62}, "volume_above_measured_percent": 11.5, "vCPU_hours": 0.46, "longest_run": "Our DFT code, B3LYP relaxation (14 atoms, 30 k-points, 9 steps): 47 s on 16 vCPUs (AMD EPYC)"}, {"method": "HSE06", "program": "our DFT code", "values": {"volume": 17.73, "a": 6.273, "b": 4.625, "c": 8.565, "β": 92.87}, "minus_measured": {"volume": 1.14, "a": -0.004, "b": 0.196, "c": 0.205, "β": 1.17}, "volume_above_measured_percent": 6.8, "vCPU_hours": 1.0, "longest_run": "Our DFT code, HSE06 relaxation (14 atoms, 30 k-points, 9 steps): 1.8 min on 16 vCPUs (AMD EPYC)"}, {"method": "HSE06", "program": "VASP 6.6.1", "values": {"volume": 17.71, "a": 6.275, "b": 4.62, "c": 8.563, "β": 92.84}, "minus_measured": {"volume": 1.12, "a": -0.002, "b": 0.191, "c": 0.203, "β": 1.14}, "volume_above_measured_percent": 6.7}, {"method": "HSE06+D3", "program": "our DFT code", "values": {"volume": 16.81, "a": 6.252, "b": 4.455, "c": 8.457, "β": 92.67}, "minus_measured": {"volume": 0.22, "a": -0.025, "b": 0.026, "c": 0.097, "β": 0.97}, "volume_above_measured_percent": 1.3, "vCPU_hours": 0.96, "longest_run": "Our DFT code, HSE06+D3 relaxation (14 atoms, 30 k-points, 7 steps): 1.8 min on 16 vCPUs (AMD EPYC)"}, {"method": "HSEsol", "program": "our DFT code", "values": {"volume": 16.65, "a": 6.249, "b": 4.475, "c": 8.342, "β": 92.69}, "minus_measured": {"volume": 0.06, "a": -0.028, "b": 0.046, "c": -0.018, "β": 0.99}, "volume_above_measured_percent": 0.3, "vCPU_hours": 1.5, "longest_run": "Our DFT code, HSEsol relaxation (14 atoms, 30 k-points, 9 steps): 3.6 min on 16 vCPUs (AMD EPYC)"}, {"method": "PBE0", "program": "our DFT code", "values": {"volume": 17.65, "a": 6.277, "b": 4.615, "c": 8.542, "β": 92.99}, "minus_measured": {"volume": 1.06, "a": 0.0, "b": 0.186, "c": 0.182, "β": 1.29}, "volume_above_measured_percent": 6.4, "vCPU_hours": 0.57, "longest_run": "Our DFT code, PBE0 relaxation (14 atoms, 30 k-points, 9 steps): 54 s on 16 vCPUs (AMD EPYC)"}, {"method": "r²SCAN0", "program": "our DFT code", "values": {"volume": 16.68, "a": 6.301, "b": 4.442, "c": 8.351, "β": 92.34}, "minus_measured": {"volume": 0.09, "a": 0.024, "b": 0.013, "c": -0.009, "β": 0.64}, "volume_above_measured_percent": 0.5, "vCPU_hours": 0.5, "longest_run": "Our DFT code, r²SCAN0 relaxation (14 atoms, 30 k-points, 8 steps): 61 s on 16 vCPUs (AMD EPYC)"}, {"method": "r²SCANh", "program": "our DFT code", "values": {"volume": 16.81, "a": 6.306, "b": 4.452, "c": 8.389, "β": 92.31}, "minus_measured": {"volume": 0.22, "a": 0.029, "b": 0.023, "c": 0.029, "β": 0.61}, "volume_above_measured_percent": 1.3, "vCPU_hours": 0.85, "longest_run": "Our DFT code, r²SCANh relaxation (14 atoms, 30 k-points, 7 steps): 2.1 min on 16 vCPUs (Intel Xeon)"}]}, "without_a_value": [{"methods": ["r²SCAN-L in VASP"], "why": "Our set-up doesn't run it."}, {"methods": ["OFR2 in VASP"], "why": "Our set-up doesn't run it."}]}